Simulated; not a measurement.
{"formula": "Pb", "space_group": "Fm-3m", "property": "cell", "units": {"volume": "Å³ per atom", "a": "Å"}, "notes": ["The measured volume is a single paper's, mostly at room temperature, and other papers' can differ from it by 1 or 2%.", "A calculated cell leaves out zero-point and thermal expansion, unless its method names them.", "The starting structure is a measured one from the Crystallography Open Database, with 1 atom in the primitive cell.", "A method without structure_from relaxed the crystal itself. Its time sums all of its runs on this crystal, with any search of magnetic orders. A method with structure_from starts from that ground state, whose runs its time leaves out, and so does one with relaxed_again_from, which then relaxes the crystal by its own method. Runs on elements and free atoms, which many crystals share, are mostly left out too. Machines differ, so like runs' times can differ severalfold. K-points are counted before symmetry."], "measured": [{"quantity": "volume", "value": 30.32, "conditions": "at an unlisted temperature", "source": "Bouad et al., Journal of Solid State Chemistry 173, 189, 2003; COD 1531228"}, {"quantity": "a", "value": 4.95, "conditions": "at an unlisted temperature", "source": "Bouad et al., Journal of Solid State Chemistry 173, 189, 2003; COD 1531228"}], "calculated": {"the local density approximation": [{"method": "LDA", "program": "our DFT code", "values": {"volume": 29.1, "a": 4.882}, "minus_measured": {"volume": -1.22, "a": -0.068}, "volume_above_measured_percent": -4.0, "vCPU_hours": 0.012, "longest_run": "Our DFT code, LDA relaxation (1 atom, 19×19×19 k-mesh, 4 steps): 5 s on 4 vCPUs (AMD EPYC)"}], "GGAs": [{"method": "AM05", "program": "VASP 6.6.1", "values": {"volume": 30.22, "a": 4.945}, "minus_measured": {"volume": -0.1, "a": -0.005}, "volume_above_measured_percent": -0.3}, {"method": "BLYP", "program": "our DFT code", "values": {"volume": 34.87, "a": 5.186}, "minus_measured": {"volume": 4.55, "a": 0.236}, "volume_above_measured_percent": 15.0, "vCPU_hours": 0.017, "longest_run": "Our DFT code, BLYP relaxation (1 atom, 14×14×14 k-mesh, 7 steps): 6 s on 4 vCPUs (AMD EPYC)"}, {"method": "PBE", "program": "our DFT code", "values": {"volume": 32.03, "a": 5.041}, "minus_measured": {"volume": 1.71, "a": 0.091}, "volume_above_measured_percent": 5.6, "vCPU_hours": 0.01, "longest_run": "Our DFT code, PBE relaxation (1 atom, 19×19×19 k-mesh, 3 steps): 4 s on 4 vCPUs (AMD EPYC)"}, {"method": "PBEsol", "program": "our DFT code", "values": {"volume": 30.07, "a": 4.936}, "minus_measured": {"volume": -0.25, "a": -0.014}, "volume_above_measured_percent": -0.8, "vCPU_hours": 0.013, "longest_run": "Our DFT code, PBEsol relaxation (1 atom, 14×14×14 k-mesh, 4 steps): 4 s on 4 vCPUs (AMD EPYC)"}, {"method": "revPBE", "program": "our DFT code", "values": {"volume": 32.94, "a": 5.088}, "minus_measured": {"volume": 2.62, "a": 0.138}, "volume_above_measured_percent": 8.6, "vCPU_hours": 0.012, "longest_run": "Our DFT code, revPBE relaxation (1 atom, 14×14×14 k-mesh, 5 steps): 4 s on 4 vCPUs (AMD EPYC)"}, {"method": "RPBE", "program": "our DFT code", "values": {"volume": 33.34, "a": 5.109}, "minus_measured": {"volume": 3.02, "a": 0.159}, "volume_above_measured_percent": 9.9, "vCPU_hours": 0.013, "longest_run": "Our DFT code, RPBE relaxation (1 atom, 18×18×18 k-mesh, 4 steps): 5 s on 4 vCPUs (AMD EPYC)"}, {"method": "PBEsol, at 300 K with vibrations, on the crystal relaxed again in that", "program": "Our DFT code; the learned potential PET-OMAD; the learned potential PET-MAD; the learned potential PET-OMat", "relaxed_again_from": "r²SCAN", "calculation": "quasi-harmonic phonons", "notes": ["Learned potentials only chose its wavevectors and screened its stability."], "values": {"volume": 30.71}, "details": {"volume": "and 30.07 without them"}, "minus_measured": {"volume": 0.39}, "vCPU_hours": 0.25, "longest_run": "Our DFT code, PBEsol single point (6 atoms, 180 k-points): 19 s on 4 vCPUs (Intel Xeon)"}], "GGAs with dispersion forces": [{"method": "BEEF-vdW", "program": "VASP 6.6.1", "values": {"volume": 33.25, "a": 5.105}, "minus_measured": {"volume": 2.93, "a": 0.155}, "volume_above_measured_percent": 9.7}, {"method": "optB86b-vdW", "program": "VASP 6.6.1", "values": {"volume": 30.86, "a": 4.979}, "minus_measured": {"volume": 0.54, "a": 0.029}, "volume_above_measured_percent": 1.8}, {"method": "optB88-vdW", "program": "VASP 6.6.1", "values": {"volume": 31.7, "a": 5.024}, "minus_measured": {"volume": 1.38, "a": 0.074}, "volume_above_measured_percent": 4.6}, {"method": "PBE+D3", "program": "our DFT code", "values": {"volume": 30.51, "a": 4.96}, "minus_measured": {"volume": 0.19, "a": 0.01}, "volume_above_measured_percent": 0.6, "vCPU_hours": 0.011, "longest_run": "Our DFT code, PBE+D3 relaxation (1 atom, 19×19×19 k-mesh, 3 steps): 4 s on 4 vCPUs (AMD EPYC)"}, {"method": "rev-vdW-DF2", "program": "VASP 6.6.1", "values": {"volume": 31.16, "a": 4.995}, "minus_measured": {"volume": 0.84, "a": 0.045}, "volume_above_measured_percent": 2.7}, {"method": "revPBE+D3", "program": "our DFT code", "values": {"volume": 30.08, "a": 4.937}, "minus_measured": {"volume": -0.24, "a": -0.013}, "volume_above_measured_percent": -0.8, "vCPU_hours": 0.014, "longest_run": "Our DFT code, revPBE+D3 relaxation (1 atom, 14×14×14 k-mesh, 5 steps): 5 s on 4 vCPUs (AMD EPYC)"}, {"method": "rVV10", "program": "VASP 6.6.1", "values": {"volume": 32.56, "a": 5.069}, "minus_measured": {"volume": 2.24, "a": 0.119}, "volume_above_measured_percent": 7.4}, {"method": "vdW-DF-cx", "program": "VASP 6.6.1", "values": {"volume": 30.18, "a": 4.942}, "minus_measured": {"volume": -0.14, "a": -0.008}, "volume_above_measured_percent": -0.5}, {"method": "vdW-DF2", "program": "VASP 6.6.1", "values": {"volume": 35.94, "a": 5.238}, "minus_measured": {"volume": 5.62, "a": 0.288}, "volume_above_measured_percent": 18.5}, {"method": "vdW-DF3-opt2", "program": "VASP 6.6.1", "values": {"volume": 30.99, "a": 4.986}, "minus_measured": {"volume": 0.67, "a": 0.036}, "volume_above_measured_percent": 2.2}], "meta-GGAs": [{"method": "LAK", "program": "VASP 6.6.1", "values": {"volume": 35.23, "a": 5.204}, "minus_measured": {"volume": 4.91, "a": 0.254}, "volume_above_measured_percent": 16.2}, {"method": "MS2", "program": "VASP 6.6.1", "values": {"volume": 29.67, "a": 4.914}, "minus_measured": {"volume": -0.65, "a": -0.036}, "volume_above_measured_percent": -2.1}, {"method": "OFR2", "program": "VASP 6.6.1", "values": {"volume": 29.99, "a": 4.932}, "minus_measured": {"volume": -0.33, "a": -0.018}, "volume_above_measured_percent": -1.1}, {"method": "revTPSS", "program": "VASP 6.6.1", "values": {"volume": 30.13, "a": 4.94}, "minus_measured": {"volume": -0.19, "a": -0.01}, "volume_above_measured_percent": -0.6}, {"method": "r²SCAN", "program": "our DFT code", "values": {"volume": 31.18, "a": 4.997}, "minus_measured": {"volume": 0.86, "a": 0.047}, "volume_above_measured_percent": 2.8, "vCPU_hours": 0.019, "longest_run": "Our DFT code, r²SCAN relaxation (1 atom, 19×19×19 k-mesh, 3 steps): 7 s on 4 vCPUs (Intel Xeon)"}, {"method": "r²SCAN", "program": "VASP 6.6.1", "values": {"volume": 31.15, "a": 4.995}, "minus_measured": {"volume": 0.83, "a": 0.045}, "volume_above_measured_percent": 2.7}, {"method": "r²SCAN+D3", "program": "our DFT code", "values": {"volume": 30.49, "a": 4.959}, "minus_measured": {"volume": 0.17, "a": 0.009}, "volume_above_measured_percent": 0.6, "vCPU_hours": 0.02, "longest_run": "Our DFT code, r²SCAN+D3 relaxation (1 atom, 14×14×14 k-mesh, 4 steps): 6 s on 4 vCPUs (AMD EPYC)"}, {"method": "r²SCAN+D4", "program": "our DFT code", "values": {"volume": 30.74, "a": 4.973}, "minus_measured": {"volume": 0.42, "a": 0.023}, "volume_above_measured_percent": 1.4, "vCPU_hours": 0.017, "longest_run": "Our DFT code, r²SCAN+D4 relaxation (1 atom, 19×19×19 k-mesh, 3 steps): 6 s on 4 vCPUs (AMD EPYC)"}, {"method": "r²SCAN+rVV10", "program": "our DFT code", "values": {"volume": 30.46, "a": 4.958}, "minus_measured": {"volume": 0.14, "a": 0.008}, "volume_above_measured_percent": 0.5, "vCPU_hours": 0.027, "longest_run": "Our DFT code, r²SCAN+rVV10 relaxation (1 atom, 19×19×19 k-mesh, 3 steps): 7 s on 4 vCPUs (Intel Xeon 6975P-C)"}, {"method": "SCAN", "program": "VASP 6.6.1", "values": {"volume": 30.67, "a": 4.969}, "minus_measured": {"volume": 0.35, "a": 0.019}, "volume_above_measured_percent": 1.1}, {"method": "r²SCAN, at 300 K with vibrations", "program": "Our DFT code; the learned potential PET-OMAD; the learned potential PET-MAD; the learned potential PET-OMat", "structure_from": "r²SCAN", "calculation": "quasi-harmonic phonons", "notes": ["Learned potentials only chose its wavevectors and screened its stability."], "values": {"volume": 32.06}, "details": {"volume": "and 31.18 without them"}, "minus_measured": {"volume": 1.74}, "vCPU_hours": 0.44, "longest_run": "Our DFT code, r²SCAN single point (6 atoms, 160 k-points): 38 s on 4 vCPUs (Intel Xeon)"}], "hybrid functionals": [{"method": "B3LYP", "program": "our DFT code", "values": {"volume": 33.13, "a": 5.098}, "minus_measured": {"volume": 2.81, "a": 0.148}, "volume_above_measured_percent": 9.3, "vCPU_hours": 0.28, "longest_run": "Our DFT code, B3LYP relaxation (1 atom, 11×11×11 k-mesh, 3 steps): 53 s on 16 vCPUs (AMD EPYC)"}, {"method": "HSE06", "program": "our DFT code", "values": {"volume": 30.86, "a": 4.979}, "minus_measured": {"volume": 0.54, "a": 0.029}, "volume_above_measured_percent": 1.8, "vCPU_hours": 0.13, "longest_run": "Our DFT code, HSE06 relaxation (1 atom, 11×11×11 k-mesh, 3 steps): 24 s on 16 vCPUs (AMD EPYC)"}, {"method": "HSE06+D3", "program": "our DFT code", "values": {"volume": 28.71, "a": 4.861}, "minus_measured": {"volume": -1.61, "a": -0.089}, "volume_above_measured_percent": -5.3, "vCPU_hours": 0.3, "longest_run": "Our DFT code, HSE06+D3 relaxation (1 atom, 11×11×11 k-mesh, 4 steps): 61 s on 16 vCPUs (AMD EPYC)"}, {"method": "HSEsol", "program": "our DFT code", "values": {"volume": 29.68, "a": 4.915}, "minus_measured": {"volume": -0.64, "a": -0.035}, "volume_above_measured_percent": -2.1, "vCPU_hours": 0.22, "longest_run": "Our DFT code, HSEsol relaxation (1 atom, 11×11×11 k-mesh, 4 steps): 40 s on 16 vCPUs (AMD EPYC)"}, {"method": "PBE0", "program": "our DFT code", "values": {"volume": 30.86, "a": 4.979}, "minus_measured": {"volume": 0.54, "a": 0.029}, "volume_above_measured_percent": 1.8, "vCPU_hours": 0.44, "longest_run": "Our DFT code, PBE0 relaxation (1 atom, 11×11×11 k-mesh, 4 steps): 90 s on 16 vCPUs (Intel Xeon)"}, {"method": "r²SCAN0", "program": "our DFT code", "values": {"volume": 30.56, "a": 4.963}, "minus_measured": {"volume": 0.24, "a": 0.013}, "volume_above_measured_percent": 0.8, "vCPU_hours": 0.32, "longest_run": "Our DFT code, r²SCAN0 relaxation (1 atom, 11×11×11 k-mesh, 4 steps): 63 s on 16 vCPUs (Intel Xeon)"}, {"method": "r²SCANh", "program": "our DFT code", "values": {"volume": 30.84, "a": 4.978}, "minus_measured": {"volume": 0.52, "a": 0.028}, "volume_above_measured_percent": 1.7, "vCPU_hours": 0.42, "longest_run": "Our DFT code, r²SCANh relaxation (1 atom, 11×11×11 k-mesh, 4 steps): 86 s on 16 vCPUs (Intel Xeon)"}]}, "without_a_value": [{"methods": ["AFQMC on the volume, on r²SCAN in our DFT code"], "why": "Our set-up doesn't run it: As it's set up here, AFQMC walks closed shells at one k-point, so it takes only an insulator without moments, and this crystal isn't one."}]}